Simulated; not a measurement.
{"formula": "Sc2O3", "space_group": "Ia-3", "property": "permittivity and refractive index", "units": {}, "notes": ["A static permittivity can change greatly with temperature where a phonon is soft.", "An index that is measured with visible or near-infrared light lies above its long-wavelength limit, and the more so the nearer the light is to the gap.", "The starting structure is a measured one from the Crystallography Open Database, with 40 atoms in the primitive cell.", "A method without structure_from relaxed the crystal itself. Its time sums all of its runs on this crystal, with any search of magnetic orders. A method with structure_from starts from that ground state, whose runs its time leaves out, and so does one with relaxed_again_from, which then relaxes the crystal by its own method. Runs on elements and free atoms, which many crystals share, are mostly left out too. Machines differ, so like runs' times can differ severalfold. K-points are counted before symmetry."], "notes_on_several_methods": [{"methods": ["B3LYP", "HSE06", "HSE06+D3", "HSEsol", "PBE0", "r²SCAN0", "r²SCANh"], "note": "The force constants come from a coarser k-mesh than usual, and are corrected by the change that r²SCAN shows between the two."}], "measured": [{"quantity": "static permittivity", "value": 14, "source": "quoted by Hlad et al., Journal of Vacuum Science & Technology A, 2022"}, {"quantity": "refractive index", "value": 1.994, "conditions": "for light of 589.3 nm, by refraction through a prism, on a single-crystal fibre", "source": "Medenbach et al., Journal of Optics A: Pure and Applied Optics, 2001"}], "calculated": {"the local density approximation": [{"method": "LDA", "program": "our DFT code", "structure_from": "LDA", "calculation": "the dielectric response", "qualified_as": {"refractive index": "of the electrons alone, at long wavelengths; not at the measured wavelength"}, "values": {"static permittivity": 15.7, "refractive index": 2.16}, "minus_measured": {"static permittivity": 1.7}, "vCPU_hours": 0.9, "longest_run": "Our DFT code, LDA DFPT Γ-point phonons, permittivity and Born charges with their ground state (40 atoms, 3×3×3 k-mesh): 3.4 min on 16 vCPUs (AMD EPYC)"}], "GGAs": [{"method": "BLYP", "program": "our DFT code", "structure_from": "BLYP", "calculation": "the dielectric response", "qualified_as": {"refractive index": "of the electrons alone, at long wavelengths; not at the measured wavelength"}, "values": {"static permittivity": 18.8, "refractive index": 2.13}, "minus_measured": {"static permittivity": 4.8}, "vCPU_hours": 0.92, "longest_run": "Our DFT code, BLYP DFPT Γ-point phonons, permittivity and Born charges with their ground state (40 atoms, 3×3×3 k-mesh): 3.4 min on 16 vCPUs (AMD EPYC)"}, {"method": "PBE", "program": "our DFT code", "structure_from": "PBE", "calculation": "the dielectric response", "qualified_as": {"refractive index": "of the electrons alone, at long wavelengths; not at the measured wavelength"}, "values": {"static permittivity": 18.0, "refractive index": 2.14}, "minus_measured": {"static permittivity": 4.0}, "vCPU_hours": 1.0, "longest_run": "Our DFT code, PBE DFPT Γ-point phonons, permittivity and Born charges with their ground state (40 atoms, 3×3×3 k-mesh): 3.9 min on 16 vCPUs (AMD EPYC)"}, {"method": "PBEsol", "program": "our DFT code", "structure_from": "PBEsol", "calculation": "the dielectric response", "qualified_as": {"refractive index": "of the electrons alone, at long wavelengths; not at the measured wavelength"}, "values": {"static permittivity": 16.6, "refractive index": 2.16}, "minus_measured": {"static permittivity": 2.6}, "vCPU_hours": 0.78, "longest_run": "Our DFT code, PBEsol DFPT Γ-point phonons, permittivity and Born charges with their ground state (40 atoms, 3×3×3 k-mesh): 2.9 min on 16 vCPUs (AMD EPYC)"}, {"method": "revPBE", "program": "our DFT code", "structure_from": "revPBE", "calculation": "the dielectric response", "qualified_as": {"refractive index": "of the electrons alone, at long wavelengths; not at the measured wavelength"}, "values": {"static permittivity": 19.1, "refractive index": 2.14}, "minus_measured": {"static permittivity": 5.1}, "vCPU_hours": 1.4, "longest_run": "Our DFT code, revPBE DFPT Γ-point phonons, permittivity and Born charges with their ground state (40 atoms, 3×3×3 k-mesh): 5.1 min on 16 vCPUs (AMD EPYC)"}, {"method": "RPBE", "program": "our DFT code", "structure_from": "RPBE", "calculation": "the dielectric response", "qualified_as": {"refractive index": "of the electrons alone, at long wavelengths; not at the measured wavelength"}, "values": {"static permittivity": 19.6, "refractive index": 2.14}, "minus_measured": {"static permittivity": 5.6}, "vCPU_hours": 0.91, "longest_run": "Our DFT code, RPBE DFPT Γ-point phonons, permittivity and Born charges with their ground state (40 atoms, 3×3×3 k-mesh): 3.4 min on 16 vCPUs (AMD EPYC)"}], "GGAs with dispersion forces": [{"method": "PBE+D3", "program": "our DFT code", "structure_from": "PBE+D3", "calculation": "the dielectric response", "qualified_as": {"refractive index": "of the electrons alone, at long wavelengths; not at the measured wavelength"}, "values": {"static permittivity": 16.9, "refractive index": 2.14}, "minus_measured": {"static permittivity": 2.9}, "vCPU_hours": 2.4, "longest_run": "Our DFT code, PBE+D3 DFPT Γ-point phonons, permittivity and Born charges with their ground state (40 atoms, 3×3×3 k-mesh): 9.0 min on 16 vCPUs (Intel Xeon)"}, {"method": "revPBE+D3", "program": "our DFT code", "structure_from": "revPBE+D3", "calculation": "the dielectric response", "qualified_as": {"refractive index": "of the electrons alone, at long wavelengths; not at the measured wavelength"}, "values": {"static permittivity": 16.9, "refractive index": 2.14}, "minus_measured": {"static permittivity": 2.9}, "vCPU_hours": 1.3, "longest_run": "Our DFT code, revPBE+D3 DFPT Γ-point phonons, permittivity and Born charges with their ground state (40 atoms, 3×3×3 k-mesh): 5.0 min on 16 vCPUs (AMD EPYC)"}], "meta-GGAs": [{"method": "r²SCAN", "program": "our DFT code", "structure_from": "r²SCAN", "calculation": "the dielectric response", "qualified_as": {"refractive index": "of the electrons alone, at long wavelengths; not at the measured wavelength"}, "values": {"static permittivity": 15.6, "refractive index": 2.06}, "minus_measured": {"static permittivity": 1.6}, "vCPU_hours": 2.6, "longest_run": "Our DFT code, r²SCAN DFPT Γ-point phonons, permittivity and Born charges with their ground state (40 atoms, 3×3×3 k-mesh): 9.7 min on 16 vCPUs (Intel Xeon)"}, {"method": "r²SCAN", "program": "VASP 6.6.1", "structure_from": "r²SCAN", "calculation": "the dielectric response", "qualified_as": {"refractive index": "of the electrons alone, at long wavelengths; not at the measured wavelength"}, "notes": ["VASP calculated the response to a field from finite fields, and the vibrations at Γ from displacements in r²SCAN, for the crystal as our DFT code relaxed it."], "values": {"static permittivity": 15.6, "refractive index": 2.06}, "minus_measured": {"static permittivity": 1.6}}, {"method": "r²SCAN+D3", "program": "our DFT code", "structure_from": "r²SCAN+D3", "calculation": "the dielectric response", "qualified_as": {"refractive index": "of the electrons alone, at long wavelengths; not at the measured wavelength"}, "values": {"static permittivity": 15.2, "refractive index": 2.06}, "minus_measured": {"static permittivity": 1.2}, "vCPU_hours": 1.2, "longest_run": "Our DFT code, r²SCAN+D3 DFPT Γ-point phonons, permittivity and Born charges with their ground state (40 atoms, 3×3×3 k-mesh): 4.5 min on 16 vCPUs (AMD EPYC)"}, {"method": "r²SCAN+D4", "program": "our DFT code", "structure_from": "r²SCAN+D4", "calculation": "the dielectric response", "values": {"static permittivity": 15.3}, "minus_measured": {"static permittivity": 1.3}, "vCPU_hours": 1.2, "longest_run": "Our DFT code, r²SCAN+D4 finite-difference Γ-point phonons with their ground state (40 atoms, 3×3×3 k-mesh): 2.8 min on 16 vCPUs (AMD EPYC)", "time_is_shared_with": ["r²SCAN, of the electrons alone, at long wavelengths"]}, {"method": "r²SCAN+rVV10", "program": "our DFT code", "structure_from": "r²SCAN+rVV10", "calculation": "the dielectric response", "values": {"static permittivity": 15.2}, "minus_measured": {"static permittivity": 1.2}, "vCPU_hours": 2.4, "longest_run": "Our DFT code, r²SCAN+rVV10 finite-difference Γ-point phonons with their ground state (40 atoms, 3×3×3 k-mesh): 8.3 min on 16 vCPUs (AMD EPYC)", "time_is_shared_with": ["r²SCAN, of the electrons alone, at long wavelengths"]}, {"method": "r²SCAN, of the electrons alone, at long wavelengths", "program": "our DFT code", "structure_from": "r²SCAN+rVV10", "calculation": "the dielectric response", "qualified_as": {"refractive index": "not at the measured wavelength"}, "values": {"refractive index": 2.06}, "vCPU_hours": 2.4, "longest_run": "Our DFT code, r²SCAN+rVV10 finite-difference Γ-point phonons with their ground state (40 atoms, 3×3×3 k-mesh): 8.3 min on 16 vCPUs (AMD EPYC)", "time_is_shared_with": ["r²SCAN+rVV10"]}, {"method": "r²SCAN, of the electrons alone, at long wavelengths", "program": "our DFT code", "structure_from": "r²SCAN+D4", "calculation": "the dielectric response", "qualified_as": {"refractive index": "not at the measured wavelength"}, "values": {"refractive index": 2.06}, "vCPU_hours": 1.2, "longest_run": "Our DFT code, r²SCAN+D4 finite-difference Γ-point phonons with their ground state (40 atoms, 3×3×3 k-mesh): 2.8 min on 16 vCPUs (AMD EPYC)", "time_is_shared_with": ["r²SCAN+D4"]}], "hybrid functionals": [{"method": "B3LYP", "program": "our DFT code", "structure_from": "B3LYP", "calculation": "the dielectric response", "qualified_as": {"refractive index": "of the electrons alone, at long wavelengths; not at the measured wavelength"}, "values": {"static permittivity": 15.7, "refractive index": 1.99}, "minus_measured": {"static permittivity": 1.7}, "vCPU_hours": 8.1, "longest_run": "Our DFT code, B3LYP DFPT Γ-point phonons with their ground state (40 atoms, 2×2×2 k-mesh): 17 min on 16 vCPUs (AMD EPYC)"}, {"method": "HSE06", "program": "our DFT code", "structure_from": "HSE06", "calculation": "the dielectric response", "qualified_as": {"refractive index": "of the electrons alone, at long wavelengths; not at the measured wavelength"}, "values": {"static permittivity": 14.7, "refractive index": 1.98}, "minus_measured": {"static permittivity": 0.7}, "vCPU_hours": 9.6, "longest_run": "Our DFT code, HSE06 DFPT Γ-point phonons with their ground state (40 atoms, 2×2×2 k-mesh): 20 min on 16 vCPUs (AMD EPYC)"}, {"method": "HSE06+D3", "program": "our DFT code", "structure_from": "HSE06+D3", "calculation": "the dielectric response", "qualified_as": {"refractive index": "of the electrons alone, at long wavelengths; not at the measured wavelength"}, "values": {"static permittivity": 13.8, "refractive index": 1.98}, "minus_measured": {"static permittivity": -0.2}, "vCPU_hours": 7.8, "longest_run": "Our DFT code, HSE06+D3 DFPT Γ-point phonons with their ground state (40 atoms, 2×2×2 k-mesh): 19 min on 16 vCPUs (AMD EPYC)"}, {"method": "HSEsol", "program": "our DFT code", "structure_from": "HSEsol", "calculation": "the dielectric response", "qualified_as": {"refractive index": "of the electrons alone, at long wavelengths; not at the measured wavelength"}, "values": {"static permittivity": 14.0, "refractive index": 1.99}, "minus_measured": {"static permittivity": 0.0}, "vCPU_hours": 8.9, "longest_run": "Our DFT code, HSEsol DFPT Γ-point phonons with their ground state (40 atoms, 2×2×2 k-mesh): 16 min on 16 vCPUs (AMD EPYC)"}, {"method": "PBE0", "program": "our DFT code", "structure_from": "PBE0", "calculation": "the dielectric response", "qualified_as": {"refractive index": "of the electrons alone, at long wavelengths; not at the measured wavelength"}, "values": {"static permittivity": 14.7, "refractive index": 1.98}, "minus_measured": {"static permittivity": 0.7}, "vCPU_hours": 8.5, "longest_run": "Our DFT code, PBE0 DFPT Γ-point phonons with their ground state (40 atoms, 2×2×2 k-mesh): 21 min on 16 vCPUs (AMD EPYC)"}, {"method": "r²SCAN with independent particles and HSE06's gap, at 589 nm", "program": "our DFT code", "structure_from": "r²SCAN", "calculation": "an absorption spectrum", "values": {"refractive index": 2.01}, "minus_measured": {"refractive index": 0.02}, "vCPU_hours": 1.1, "longest_run": "Our DFT code, r²SCAN single point with independent-particle optics (40 atoms, 32 k-points, 188 empty bands): 7.5 min on 4 vCPUs (AMD EPYC)", "time_is_shared_with": ["r²SCAN with independent particles and HSE06's gap, at long wavelengths"]}, {"method": "r²SCAN with independent particles and HSE06's gap, at long wavelengths", "program": "our DFT code", "structure_from": "r²SCAN", "calculation": "an absorption spectrum", "qualified_as": {"refractive index": "not at the measured wavelength"}, "values": {"refractive index": 1.98}, "vCPU_hours": 1.1, "longest_run": "Our DFT code, r²SCAN single point with independent-particle optics (40 atoms, 32 k-points, 188 empty bands): 7.5 min on 4 vCPUs (AMD EPYC)", "time_is_shared_with": ["r²SCAN with independent particles and HSE06's gap, at 589 nm"]}, {"method": "r²SCAN0", "program": "our DFT code", "structure_from": "r²SCAN0", "calculation": "the dielectric response", "qualified_as": {"refractive index": "of the electrons alone, at long wavelengths; not at the measured wavelength"}, "values": {"static permittivity": 13.6, "refractive index": 1.94}, "minus_measured": {"static permittivity": -0.4}, "vCPU_hours": 8.0, "longest_run": "Our DFT code, r²SCAN0 DFPT Γ-point phonons with their ground state (40 atoms, 2×2×2 k-mesh): 19 min on 16 vCPUs (AMD EPYC)"}, {"method": "r²SCANh", "program": "our DFT code", "structure_from": "r²SCANh", "calculation": "the dielectric response", "qualified_as": {"refractive index": "of the electrons alone, at long wavelengths; not at the measured wavelength"}, "values": {"static permittivity": 14.7, "refractive index": 2.01}, "minus_measured": {"static permittivity": 0.7}, "vCPU_hours": 10, "longest_run": "Our DFT code, r²SCANh DFPT Γ-point phonons with their ground state (40 atoms, 2×2×2 k-mesh): 21 min on 16 vCPUs (AMD EPYC)"}]}}